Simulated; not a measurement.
{"formula": "NiSO4·H2O", "space_group": "C2/c", "property": "cell", "units": {"volume": "Å³ per atom", "a": "Å", "b": "Å", "c": "Å", "β": "degrees"}, "notes": ["The measured volume is a single paper's, mostly at room temperature, and other papers' can differ from it by 1 or 2%.", "A calculated cell leaves out zero-point and thermal expansion, unless its method names them.", "The starting structure is a measured one from the Crystallography Open Database, with 18 atoms in the primitive cell.", "The ground states with a U are in r²SCAN+U (U = 2.4 eV on Ni) and PBE+U (U = 6.2 eV on Ni).", "Each ground state has the lowest of a few collinear magnetic orders, which needn't be the real crystal's.", "The measured cell has been carried to the calculated one's setting, which needn't be its paper's.", "A method without structure_from relaxed the crystal itself. Its time sums all of its runs on this crystal, with any search of magnetic orders. A method with structure_from starts from that ground state, whose runs its time leaves out, and so does one with relaxed_again_from, which then relaxes the crystal by its own method. Runs on elements and free atoms, which many crystals share, are mostly left out too. Machines differ, so like runs' times can differ severalfold. K-points are counted before symmetry."], "measured": [{"quantity": "volume", "value": 9.49, "conditions": "at 113 K", "source": "Talla et al., American Mineralogist 105, 1472, 2020; COD 9017870"}, {"quantity": "a", "value": 6.804, "conditions": "at 113 K", "source": "Talla et al., American Mineralogist 105, 1472, 2020; COD 9017870"}, {"quantity": "b", "value": 7.618, "conditions": "at 113 K", "source": "Talla et al., American Mineralogist 105, 1472, 2020; COD 9017870"}, {"quantity": "c", "value": 7.399, "conditions": "at 113 K", "source": "Talla et al., American Mineralogist 105, 1472, 2020; COD 9017870"}, {"quantity": "β", "value": 117.01, "conditions": "at 113 K", "source": "Talla et al., American Mineralogist 105, 1472, 2020; COD 9017870"}], "calculated": {"the local density approximation": [{"method": "LDA", "program": "our DFT code", "values": {"volume": 8.88, "a": 6.571, "b": 7.566, "c": 7.242, "β": 117.45}, "minus_measured": {"volume": -0.61, "a": -0.233, "b": -0.052, "c": -0.157, "β": 0.44}, "volume_above_measured_percent": -6.5, "magnetic_order": "antiferromagnetic", "vCPU_hours": 1.5, "longest_run": "Our DFT code, LDA single point (36 atoms, 144 k-points, spin-polarised): 56 s on 16 vCPUs (Intel Xeon)"}], "GGAs": [{"method": "AM05", "program": "VASP 6.6.1", "values": {"volume": 9.55, "a": 6.659, "b": 7.772, "c": 7.409, "β": 116.28}, "minus_measured": {"volume": 0.06, "a": -0.145, "b": 0.154, "c": 0.01, "β": -0.73}, "volume_above_measured_percent": 0.6, "magnetic_order": "antiferromagnetic"}, {"method": "BLYP", "program": "our DFT code", "values": {"volume": 10.31, "a": 6.873, "b": 7.887, "c": 7.606, "β": 115.82}, "minus_measured": {"volume": 0.82, "a": 0.069, "b": 0.269, "c": 0.207, "β": -1.19}, "volume_above_measured_percent": 8.6, "magnetic_order": "antiferromagnetic", "vCPU_hours": 0.91, "longest_run": "Our DFT code, BLYP single point (36 atoms, 120 k-points, spin-polarised): 36 s on 16 vCPUs (Intel Xeon)"}, {"method": "PBE", "program": "our DFT code", "values": {"volume": 9.93, "a": 6.771, "b": 7.833, "c": 7.508, "β": 116.2}, "minus_measured": {"volume": 0.44, "a": -0.033, "b": 0.215, "c": 0.109, "β": -0.81}, "volume_above_measured_percent": 4.6, "magnetic_order": "antiferromagnetic", "vCPU_hours": 0.8, "longest_run": "Our DFT code, PBE single point with band energies (36 atoms, 120 k-points, bands at 45 k-points, spin-polarised): 32 s on 16 vCPUs (Intel Xeon)"}, {"method": "PBEsol", "program": "our DFT code", "values": {"volume": 9.38, "a": 6.647, "b": 7.717, "c": 7.365, "β": 116.7}, "minus_measured": {"volume": -0.11, "a": -0.157, "b": 0.099, "c": -0.034, "β": -0.31}, "volume_above_measured_percent": -1.2, "magnetic_order": "antiferromagnetic", "vCPU_hours": 1.2, "longest_run": "Our DFT code, PBEsol single point with band energies (36 atoms, 150 k-points, bands at 114 k-points, spin-polarised): 58 s on 16 vCPUs (Intel Xeon)"}, {"method": "revPBE", "program": "our DFT code", "values": {"volume": 10.38, "a": 6.85, "b": 7.932, "c": 7.618, "β": 115.5}, "minus_measured": {"volume": 0.89, "a": 0.046, "b": 0.314, "c": 0.219, "β": -1.51}, "volume_above_measured_percent": 9.3, "magnetic_order": "antiferromagnetic", "vCPU_hours": 0.85, "longest_run": "Our DFT code, revPBE single point with band energies (36 atoms, 120 k-points, bands at 75 k-points, spin-polarised): 53 s on 16 vCPUs (Intel Xeon)"}, {"method": "RPBE", "program": "our DFT code", "values": {"volume": 10.51, "a": 6.885, "b": 7.95, "c": 7.654, "β": 115.37}, "minus_measured": {"volume": 1.02, "a": 0.081, "b": 0.332, "c": 0.255, "β": -1.64}, "volume_above_measured_percent": 10.8, "magnetic_order": "antiferromagnetic", "vCPU_hours": 0.91, "longest_run": "Our DFT code, RPBE single point with band energies (36 atoms, 120 k-points, bands at 77 k-points, spin-polarised): 38 s on 16 vCPUs (Intel Xeon)"}, {"method": "PBEsol, at 300 K with vibrations, on the crystal relaxed again in that", "program": "Our DFT code; the learned potential PET-OMat", "relaxed_again_from": "r²SCAN+U", "calculation": "quasi-harmonic phonons", "magnetic_order_of_its_ground_state": "antiferromagnetic", "notes": ["Learned potentials only chose its wavevectors and screened its stability."], "values": {"volume": 9.5}, "details": {"volume": "and 9.38 without them"}, "minus_measured": {"volume": 0.01}, "vCPU_hours": 5.6, "longest_run": "Our DFT code, PBEsol single point (36 atoms, 80 k-points, spin-polarised): 37 s on 16 vCPUs (Intel Xeon)"}], "GGAs with dispersion forces": [{"method": "BEEF-vdW", "program": "VASP 6.6.1", "values": {"volume": 10.09, "a": 6.889, "b": 7.788, "c": 7.55, "β": 116.29}, "minus_measured": {"volume": 0.6, "a": 0.085, "b": 0.17, "c": 0.151, "β": -0.72}, "volume_above_measured_percent": 6.3, "magnetic_order": "antiferromagnetic"}, {"method": "optB86b-vdW", "program": "VASP 6.6.1", "values": {"volume": 9.46, "a": 6.759, "b": 7.664, "c": 7.39, "β": 117.21}, "minus_measured": {"volume": -0.03, "a": -0.045, "b": 0.046, "c": -0.009, "β": 0.2}, "volume_above_measured_percent": -0.4, "magnetic_order": "antiferromagnetic"}, {"method": "optB88-vdW", "program": "VASP 6.6.1", "values": {"volume": 9.54, "a": 6.793, "b": 7.668, "c": 7.413, "β": 117.19}, "minus_measured": {"volume": 0.05, "a": -0.011, "b": 0.05, "c": 0.014, "β": 0.18}, "volume_above_measured_percent": 0.5, "magnetic_order": "antiferromagnetic"}, {"method": "PBE+D3", "program": "our DFT code", "caution": "Some of these results are doubtful; see the notes after them.", "values": {"volume": 9.58, "a": 6.74, "b": 7.727, "c": 7.432, "β": 117.05}, "minus_measured": {"volume": 0.09, "a": -0.064, "b": 0.109, "c": 0.033, "β": 0.04}, "volume_above_measured_percent": 0.9, "magnetic_order": "antiferromagnetic", "vCPU_hours": 0.97, "longest_run": "Our DFT code, PBE+D3 single point with band energies (36 atoms, 120 k-points, bands at 76 k-points, spin-polarised): 49 s on 16 vCPUs (Intel Xeon)", "notes_on_the_results": {"notes": ["D3's coefficients change steeply with this crystal's size, which may have given it a false cell, energy, modulus or magnetic order."]}}, {"method": "rev-vdW-DF2", "program": "VASP 6.6.1", "values": {"volume": 9.5, "a": 6.764, "b": 7.673, "c": 7.402, "β": 117.13}, "minus_measured": {"volume": 0.01, "a": -0.04, "b": 0.055, "c": 0.003, "β": 0.12}, "volume_above_measured_percent": 0.1, "magnetic_order": "antiferromagnetic"}, {"method": "revPBE+D3", "program": "our DFT code", "caution": "Some of these results are doubtful; see the notes after them.", "values": {"volume": 9.76, "a": 6.801, "b": 7.75, "c": 7.505, "β": 117.3}, "minus_measured": {"volume": 0.27, "a": -0.003, "b": 0.132, "c": 0.106, "β": 0.29}, "volume_above_measured_percent": 2.9, "magnetic_order": "antiferromagnetic", "vCPU_hours": 0.95, "longest_run": "Our DFT code, revPBE+D3 single point with band energies (36 atoms, 120 k-points, bands at 115 k-points, spin-polarised): 65 s on 16 vCPUs (Intel Xeon)", "notes_on_the_results": {"notes": ["D3's coefficients change steeply with this crystal's size, which may have given it a false cell, energy, modulus or magnetic order."]}}, {"method": "rVV10", "program": "VASP 6.6.1", "values": {"volume": 9.66, "a": 6.83, "b": 7.68, "c": 7.455, "β": 117.17}, "minus_measured": {"volume": 0.17, "a": 0.026, "b": 0.062, "c": 0.056, "β": 0.16}, "volume_above_measured_percent": 1.8, "magnetic_order": "antiferromagnetic"}, {"method": "vdW-DF-cx", "program": "VASP 6.6.1", "values": {"volume": 9.41, "a": 6.719, "b": 7.684, "c": 7.372, "β": 117.07}, "minus_measured": {"volume": -0.08, "a": -0.085, "b": 0.066, "c": -0.027, "β": 0.06}, "volume_above_measured_percent": -0.8, "magnetic_order": "antiferromagnetic"}, {"method": "vdW-DF2", "program": "VASP 6.6.1", "values": {"volume": 10.18, "a": 6.981, "b": 7.76, "c": 7.584, "β": 116.87}, "minus_measured": {"volume": 0.69, "a": 0.177, "b": 0.142, "c": 0.185, "β": -0.14}, "volume_above_measured_percent": 7.3, "magnetic_order": "antiferromagnetic"}, {"method": "vdW-DF3-opt2", "program": "VASP 6.6.1", "values": {"volume": 9.42, "a": 6.751, "b": 7.652, "c": 7.382, "β": 117.26}, "minus_measured": {"volume": -0.07, "a": -0.053, "b": 0.034, "c": -0.017, "β": 0.25}, "volume_above_measured_percent": -0.8, "magnetic_order": "antiferromagnetic"}], "meta-GGAs": [{"method": "LAK", "program": "VASP 6.6.1", "values": {"volume": 9.63, "a": 6.87, "b": 7.607, "c": 7.444, "β": 116.95}, "minus_measured": {"volume": 0.14, "a": 0.066, "b": -0.011, "c": 0.045, "β": -0.06}, "volume_above_measured_percent": 1.5, "magnetic_order": "antiferromagnetic"}, {"method": "MS2", "program": "VASP 6.6.1", "values": {"volume": 9.55, "a": 6.784, "b": 7.673, "c": 7.391, "β": 116.71}, "minus_measured": {"volume": 0.06, "a": -0.02, "b": 0.055, "c": -0.008, "β": -0.3}, "volume_above_measured_percent": 0.6, "magnetic_order": "antiferromagnetic"}, {"method": "revTPSS", "program": "VASP 6.6.1", "values": {"volume": 9.73, "a": 6.769, "b": 7.782, "c": 7.433, "β": 116.54}, "minus_measured": {"volume": 0.24, "a": -0.035, "b": 0.164, "c": 0.034, "β": -0.47}, "volume_above_measured_percent": 2.5, "magnetic_order": "antiferromagnetic"}, {"method": "r²SCAN", "program": "our DFT code", "values": {"volume": 9.49, "a": 6.751, "b": 7.678, "c": 7.387, "β": 116.89}, "minus_measured": {"volume": 0.0, "a": -0.053, "b": 0.06, "c": -0.012, "β": -0.12}, "volume_above_measured_percent": 0.0, "magnetic_order": "antiferromagnetic", "vCPU_hours": 0.85, "longest_run": "Our DFT code, r²SCAN single point with band energies (36 atoms, 120 k-points, bands at 75 k-points, spin-polarised): 35 s on 16 vCPUs (AMD EPYC)"}, {"method": "r²SCAN", "program": "VASP 6.6.1", "values": {"volume": 9.47, "a": 6.736, "b": 7.682, "c": 7.388, "β": 116.92}, "minus_measured": {"volume": -0.02, "a": -0.068, "b": 0.064, "c": -0.011, "β": -0.09}, "volume_above_measured_percent": -0.2, "magnetic_order": "ferromagnetic, undecided"}, {"method": "r²SCAN+D3", "program": "our DFT code", "values": {"volume": 9.34, "a": 6.741, "b": 7.627, "c": 7.356, "β": 117.22}, "minus_measured": {"volume": -0.15, "a": -0.063, "b": 0.009, "c": -0.043, "β": 0.21}, "volume_above_measured_percent": -1.6, "magnetic_order": "antiferromagnetic", "vCPU_hours": 1.2, "longest_run": "Our DFT code, r²SCAN+D3 single point with band energies (36 atoms, 120 k-points, bands at 75 k-points, spin-polarised): 48 s on 16 vCPUs (Intel Xeon)"}, {"method": "r²SCAN+D4", "program": "our DFT code", "values": {"volume": 9.35, "a": 6.74, "b": 7.63, "c": 7.358, "β": 117.18}, "minus_measured": {"volume": -0.14, "a": -0.064, "b": 0.012, "c": -0.041, "β": 0.17}, "volume_above_measured_percent": -1.5, "magnetic_order": "antiferromagnetic", "vCPU_hours": 1.3, "longest_run": "Our DFT code, r²SCAN+D4 single point with band energies (36 atoms, 120 k-points, bands at 75 k-points, spin-polarised): 73 s on 16 vCPUs (Intel Xeon)"}, {"method": "r²SCAN+rVV10", "program": "our DFT code", "values": {"volume": 9.29, "a": 6.741, "b": 7.611, "c": 7.341, "β": 117.33}, "minus_measured": {"volume": -0.2, "a": -0.063, "b": -0.007, "c": -0.058, "β": 0.32}, "volume_above_measured_percent": -2.1, "magnetic_order": "antiferromagnetic", "vCPU_hours": 1.5, "longest_run": "Our DFT code, r²SCAN+rVV10 single point with band energies (36 atoms, 120 k-points, bands at 33 k-points, spin-polarised): 51 s on 16 vCPUs (Intel Xeon)"}], "functionals with a Hubbard U": [{"method": "PBE+U", "program": "our DFT code", "values": {"volume": 10.11, "a": 6.789, "b": 7.889, "c": 7.563, "β": 115.98}, "minus_measured": {"volume": 0.62, "a": -0.015, "b": 0.271, "c": 0.164, "β": -1.03}, "volume_above_measured_percent": 6.6, "magnetic_order": "antiferromagnetic", "vCPU_hours": 1.2, "longest_run": "Our DFT code, PBE+U single point with band energies (36 atoms, 120 k-points, bands at 30 k-points, spin-polarised): 78 s on 16 vCPUs (Intel Xeon)"}, {"method": "r²SCAN+U", "program": "our DFT code", "values": {"volume": 9.55, "a": 6.762, "b": 7.693, "c": 7.409, "β": 116.82}, "minus_measured": {"volume": 0.06, "a": -0.042, "b": 0.075, "c": 0.01, "β": -0.19}, "volume_above_measured_percent": 0.7, "magnetic_order": "antiferromagnetic", "vCPU_hours": 0.98, "longest_run": "Our DFT code, r²SCAN+U single point with band energies (36 atoms, 120 k-points, bands at 75 k-points, spin-polarised): 36 s on 16 vCPUs (AMD EPYC)"}, {"method": "r²SCAN+U, at 300 K with vibrations", "program": "Our DFT code; the learned potential PET-OMat", "structure_from": "r²SCAN+U", "calculation": "quasi-harmonic phonons", "magnetic_order_of_its_ground_state": "antiferromagnetic", "notes": ["Learned potentials only chose its wavevectors and screened its stability."], "values": {"volume": 9.68}, "details": {"volume": "and 9.55 without them"}, "minus_measured": {"volume": 0.19}, "vCPU_hours": 8.4, "longest_run": "Our DFT code, r²SCAN+U single point (36 atoms, 36 k-points, spin-polarised): 1.7 min on 16 vCPUs (Intel Xeon)"}], "hybrid functionals": [{"method": "B3LYP", "program": "our DFT code", "values": {"volume": 9.98, "a": 6.823, "b": 7.771, "c": 7.532, "β": 115.9}, "minus_measured": {"volume": 0.49, "a": 0.019, "b": 0.153, "c": 0.133, "β": -1.11}, "volume_above_measured_percent": 5.1, "magnetic_order": "antiferromagnetic", "vCPU_hours": 4.4, "longest_run": "Our DFT code, B3LYP single point with band energies (36 atoms, 20 k-points, bands at 3 k-points, spin-polarised): 3.0 min on 16 vCPUs (Intel Xeon)"}, {"method": "HSE06", "program": "our DFT code", "values": {"volume": 9.72, "a": 6.744, "b": 7.754, "c": 7.454, "β": 116.16}, "minus_measured": {"volume": 0.23, "a": -0.06, "b": 0.136, "c": 0.055, "β": -0.85}, "volume_above_measured_percent": 2.4, "magnetic_order": "antiferromagnetic", "vCPU_hours": 4.2, "longest_run": "Our DFT code, HSE06 single point (36 atoms, 12 k-points, spin-polarised): 4.0 min on 16 vCPUs (AMD EPYC)"}, {"method": "HSE06+D3", "program": "our DFT code", "caution": "Some of these results are doubtful; see the notes after them.", "values": {"volume": 9.4, "a": 6.717, "b": 7.648, "c": 7.387, "β": 116.91}, "minus_measured": {"volume": -0.09, "a": -0.087, "b": 0.03, "c": -0.012, "β": -0.1}, "volume_above_measured_percent": -1.0, "magnetic_order": "antiferromagnetic", "vCPU_hours": 4.6, "longest_run": "Our DFT code, HSE06+D3 single point (36 atoms, 12 k-points, spin-polarised): 4.9 min on 16 vCPUs (Intel Xeon)", "notes_on_the_results": {"notes": ["D3's coefficients change steeply with this crystal's size, which may have given it a false cell, energy, modulus or magnetic order."]}}, {"method": "HSEsol", "program": "our DFT code", "values": {"volume": 9.33, "a": 6.652, "b": 7.683, "c": 7.348, "β": 116.63}, "minus_measured": {"volume": -0.16, "a": -0.152, "b": 0.065, "c": -0.051, "β": -0.38}, "volume_above_measured_percent": -1.7, "magnetic_order": "antiferromagnetic", "vCPU_hours": 13, "longest_run": "Our DFT code, HSEsol relaxation (36 atoms, 12 k-points, spin-polarised, 6 steps): 23 min on 16 vCPUs (Intel Xeon)"}, {"method": "PBE0", "program": "our DFT code", "values": {"volume": 9.7, "a": 6.744, "b": 7.749, "c": 7.451, "β": 116.21}, "minus_measured": {"volume": 0.21, "a": -0.06, "b": 0.131, "c": 0.052, "β": -0.8}, "volume_above_measured_percent": 2.2, "magnetic_order": "antiferromagnetic", "vCPU_hours": 4.8, "longest_run": "Our DFT code, PBE0 relaxation (36 atoms, 12 k-points, spin-polarised, 7 steps): 3.7 min on 16 vCPUs (Intel Xeon)"}, {"method": "r²SCAN0", "program": "our DFT code", "values": {"volume": 9.44, "a": 6.744, "b": 7.647, "c": 7.379, "β": 116.74}, "minus_measured": {"volume": -0.05, "a": -0.06, "b": 0.029, "c": -0.02, "β": -0.27}, "volume_above_measured_percent": -0.5, "magnetic_order": "antiferromagnetic", "vCPU_hours": 4.2, "longest_run": "Our DFT code, r²SCAN0 single point (36 atoms, 12 k-points, spin-polarised): 4.7 min on 16 vCPUs (Intel Xeon)"}, {"method": "r²SCANh", "program": "our DFT code", "values": {"volume": 9.47, "a": 6.749, "b": 7.663, "c": 7.384, "β": 116.79}, "minus_measured": {"volume": -0.02, "a": -0.055, "b": 0.045, "c": -0.015, "β": -0.22}, "volume_above_measured_percent": -0.2, "magnetic_order": "antiferromagnetic", "vCPU_hours": 3.6, "longest_run": "Our DFT code, r²SCANh single point (36 atoms, 12 k-points, spin-polarised): 3.2 min on 16 vCPUs (Intel Xeon)"}]}, "without_a_value": [{"methods": ["SCAN in VASP"], "why": "Our set-up doesn't run it."}, {"methods": ["OFR2 in VASP"], "why": "Our set-up doesn't run it."}, {"methods": ["AFQMC on the volume"], "why": "Our set-up doesn't run it: As it's set up here, AFQMC walks closed shells at one k-point, so it takes only an insulator without moments, and this crystal isn't one."}]}